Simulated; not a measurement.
{"formula": "In4Te3", "space_group": "Pnnm", "property": "cell", "units": {"volume": "Å³ per atom", "a": "Å", "b": "Å", "c": "Å"}, "notes": ["The measured volume is a single paper's, mostly at room temperature, and other papers' can differ from it by 1 or 2%.", "A calculated cell leaves out zero-point and thermal expansion, unless its method names them.", "The starting structure is a measured one from the Crystallography Open Database, with 28 atoms in the primitive cell.", "A method without structure_from relaxed the crystal itself. Its time sums all of its runs on this crystal, with any search of magnetic orders. A method with structure_from starts from that ground state, whose runs its time leaves out, and so does one with relaxed_again_from, which then relaxes the crystal by its own method. Runs on elements and free atoms, which many crystals share, are mostly left out too. Machines differ, so like runs' times can differ severalfold. K-points are counted before symmetry."], "measured": [{"quantity": "volume", "value": 31.62, "conditions": "at an unlisted temperature", "source": "Hogg and Sutherland, Acta Crystallographica B 29, 2483, 1973; COD 2106339"}, {"quantity": "a", "value": 12.756, "conditions": "at an unlisted temperature", "source": "Hogg and Sutherland, Acta Crystallographica B 29, 2483, 1973; COD 2106339"}, {"quantity": "b", "value": 15.63, "conditions": "at an unlisted temperature", "source": "Hogg and Sutherland, Acta Crystallographica B 29, 2483, 1973; COD 2106339"}, {"quantity": "c", "value": 4.441, "conditions": "at an unlisted temperature", "source": "Hogg and Sutherland, Acta Crystallographica B 29, 2483, 1973; COD 2106339"}], "calculated": {"the local density approximation": [{"method": "LDA", "program": "our DFT code", "values": {"volume": 30.07, "a": 12.545, "b": 15.157, "c": 4.428}, "minus_measured": {"volume": -1.55, "a": -0.211, "b": -0.473, "c": -0.013}, "volume_above_measured_percent": -4.9, "vCPU_hours": 1.1, "longest_run": "Our DFT code, LDA single point (28 atoms, 12 k-points, spin-polarised): 60 s on 4 vCPUs (AMD EPYC)"}], "GGAs": [{"method": "AM05", "program": "VASP 6.6.1", "values": {"volume": 31.62, "a": 12.75, "b": 15.514, "c": 4.476}, "minus_measured": {"volume": 0.0, "a": -0.006, "b": -0.116, "c": 0.035}, "volume_above_measured_percent": 0.0}, {"method": "BLYP", "program": "our DFT code", "caution": "Some of these results are doubtful; see the notes after them.", "values": {"volume": 39.51, "a": 13.649, "b": 17.668, "c": 4.588}, "minus_measured": {"volume": 7.89, "a": 0.893, "b": 2.038, "c": 0.147}, "volume_above_measured_percent": 25.0, "vCPU_hours": 1.3, "longest_run": "Our DFT code, BLYP relaxation (28 atoms, 60 k-points, 10 steps): 84 s on 16 vCPUs (Intel Xeon)", "notes_on_the_results": {"notes": ["Its relaxation moved far from the starting structure, so its bonding may differ from the real crystal's."]}}, {"method": "PBE", "program": "VASP 6.6.1", "values": {"volume": 33.76, "a": 13.034, "b": 16.05, "c": 4.519}, "minus_measured": {"volume": 2.14, "a": 0.278, "b": 0.42, "c": 0.078}, "volume_above_measured_percent": 6.8}, {"method": "PBE", "program": "our DFT code", "values": {"volume": 33.85, "a": 13.041, "b": 16.104, "c": 4.514}, "minus_measured": {"volume": 2.23, "a": 0.285, "b": 0.474, "c": 0.073}, "volume_above_measured_percent": 7.1, "vCPU_hours": 0.94, "longest_run": "Our DFT code, PBE single point (28 atoms, 12 k-points, spin-polarised): 64 s on 4 vCPUs (AMD EPYC)"}, {"method": "PBEsol", "program": "our DFT code", "values": {"volume": 31.13, "a": 12.692, "b": 15.378, "c": 4.466}, "minus_measured": {"volume": -0.49, "a": -0.064, "b": -0.252, "c": 0.025}, "volume_above_measured_percent": -1.5, "vCPU_hours": 1.3, "longest_run": "Our DFT code, PBEsol single point with band energies (28 atoms, 32 k-points, bands at 66 k-points): 64 s on 16 vCPUs (Intel Xeon)"}, {"method": "PBEsol", "program": "VASP 6.6.1", "values": {"volume": 31.1, "a": 12.688, "b": 15.34, "c": 4.474}, "minus_measured": {"volume": -0.52, "a": -0.068, "b": -0.29, "c": 0.033}, "volume_above_measured_percent": -1.7}, {"method": "revPBE", "program": "our DFT code", "values": {"volume": 35.58, "a": 13.238, "b": 16.583, "c": 4.539}, "minus_measured": {"volume": 3.96, "a": 0.482, "b": 0.953, "c": 0.098}, "volume_above_measured_percent": 12.5, "vCPU_hours": 1.0, "longest_run": "Our DFT code, revPBE relaxation (28 atoms, 24 k-points, 11 steps): 68 s on 16 vCPUs (Intel Xeon)"}, {"method": "RPBE", "program": "our DFT code", "values": {"volume": 36.54, "a": 13.332, "b": 16.898, "c": 4.542}, "minus_measured": {"volume": 4.92, "a": 0.576, "b": 1.268, "c": 0.101}, "volume_above_measured_percent": 15.6, "vCPU_hours": 0.93, "longest_run": "Our DFT code, RPBE single point (28 atoms, 12 k-points, spin-polarised): 61 s on 4 vCPUs (AMD EPYC)"}], "GGAs with dispersion forces": [{"method": "BEEF-vdW", "program": "VASP 6.6.1", "values": {"volume": 35.44, "a": 13.247, "b": 16.505, "c": 4.538}, "minus_measured": {"volume": 3.82, "a": 0.491, "b": 0.875, "c": 0.097}, "volume_above_measured_percent": 12.1}, {"method": "optB86b-vdW", "program": "VASP 6.6.1", "values": {"volume": 32.34, "a": 12.862, "b": 15.652, "c": 4.497}, "minus_measured": {"volume": 0.72, "a": 0.106, "b": 0.022, "c": 0.056}, "volume_above_measured_percent": 2.3}, {"method": "optB88-vdW", "program": "VASP 6.6.1", "values": {"volume": 33.41, "a": 13.006, "b": 15.936, "c": 4.514}, "minus_measured": {"volume": 1.79, "a": 0.25, "b": 0.306, "c": 0.073}, "volume_above_measured_percent": 5.7}, {"method": "PBE+D3", "program": "our DFT code", "values": {"volume": 31.66, "a": 12.773, "b": 15.497, "c": 4.478}, "minus_measured": {"volume": 0.04, "a": 0.017, "b": -0.133, "c": 0.037}, "volume_above_measured_percent": 0.1, "vCPU_hours": 1.6, "longest_run": "Our DFT code, PBE+D3 relaxation (28 atoms, 60 k-points, 9 steps): 2.0 min on 16 vCPUs (Intel Xeon)"}, {"method": "rev-vdW-DF2", "program": "VASP 6.6.1", "values": {"volume": 32.57, "a": 12.896, "b": 15.715, "c": 4.501}, "minus_measured": {"volume": 0.95, "a": 0.14, "b": 0.085, "c": 0.06}, "volume_above_measured_percent": 3.0}, {"method": "revPBE+D3", "program": "our DFT code", "values": {"volume": 31.13, "a": 12.713, "b": 15.337, "c": 4.47}, "minus_measured": {"volume": -0.49, "a": -0.043, "b": -0.293, "c": 0.029}, "volume_above_measured_percent": -1.6, "vCPU_hours": 1.3, "longest_run": "Our DFT code, revPBE+D3 single point (28 atoms, 12 k-points, spin-polarised): 66 s on 4 vCPUs (AMD EPYC)"}, {"method": "rVV10", "program": "VASP 6.6.1", "values": {"volume": 34.19, "a": 13.105, "b": 16.034, "c": 4.556}, "minus_measured": {"volume": 2.57, "a": 0.349, "b": 0.404, "c": 0.115}, "volume_above_measured_percent": 8.1}, {"method": "vdW-DF-cx", "program": "VASP 6.6.1", "values": {"volume": 31.45, "a": 12.744, "b": 15.411, "c": 4.484}, "minus_measured": {"volume": -0.17, "a": -0.012, "b": -0.219, "c": 0.043}, "volume_above_measured_percent": -0.5}, {"method": "vdW-DF2", "program": "VASP 6.6.1", "values": {"volume": 38.73, "a": 13.647, "b": 17.057, "c": 4.658}, "minus_measured": {"volume": 7.11, "a": 0.891, "b": 1.427, "c": 0.217}, "volume_above_measured_percent": 22.5}, {"method": "vdW-DF3-opt2", "program": "VASP 6.6.1", "values": {"volume": 32.29, "a": 12.858, "b": 15.643, "c": 4.495}, "minus_measured": {"volume": 0.67, "a": 0.102, "b": 0.013, "c": 0.054}, "volume_above_measured_percent": 2.1}], "meta-GGAs": [{"method": "LAK", "program": "VASP 6.6.1", "caution": "Some of these results are doubtful; see the notes after them.", "values": {"volume": 37.56, "a": 13.447, "b": 17.299, "c": 4.521}, "minus_measured": {"volume": 5.94, "a": 0.691, "b": 1.669, "c": 0.08}, "volume_above_measured_percent": 18.8, "notes_on_the_results": {"notes": ["Its relaxation moved far from the starting structure, so its bonding may differ from the real crystal's."]}}, {"method": "MS2", "program": "VASP 6.6.1", "values": {"volume": 31.35, "a": 12.725, "b": 15.384, "c": 4.484}, "minus_measured": {"volume": -0.27, "a": -0.031, "b": -0.246, "c": 0.043}, "volume_above_measured_percent": -0.9}, {"method": "revTPSS", "program": "VASP 6.6.1", "values": {"volume": 31.39, "a": 12.721, "b": 15.323, "c": 4.509}, "minus_measured": {"volume": -0.23, "a": -0.035, "b": -0.307, "c": 0.068}, "volume_above_measured_percent": -0.7}, {"method": "r²SCAN", "program": "our DFT code", "values": {"volume": 33.19, "a": 12.968, "b": 16.069, "c": 4.46}, "minus_measured": {"volume": 1.57, "a": 0.212, "b": 0.439, "c": 0.019}, "volume_above_measured_percent": 5.0, "vCPU_hours": 1.3, "longest_run": "Our DFT code, r²SCAN single point (28 atoms, 12 k-points, spin-polarised): 85 s on 4 vCPUs (AMD EPYC)"}, {"method": "r²SCAN", "program": "VASP 6.6.1", "values": {"volume": 33.17, "a": 12.963, "b": 16.065, "c": 4.46}, "minus_measured": {"volume": 1.55, "a": 0.207, "b": 0.435, "c": 0.019}, "volume_above_measured_percent": 4.9}, {"method": "r²SCAN", "program": "ABINIT 10.8.3", "values": {"volume": 33.17, "a": 12.965, "b": 16.082, "c": 4.455}, "minus_measured": {"volume": 1.55, "a": 0.209, "b": 0.452, "c": 0.014}, "volume_above_measured_percent": 4.9}, {"method": "r²SCAN+D3", "program": "our DFT code", "values": {"volume": 32.18, "a": 12.846, "b": 15.754, "c": 4.452}, "minus_measured": {"volume": 0.56, "a": 0.09, "b": 0.124, "c": 0.011}, "volume_above_measured_percent": 1.8, "vCPU_hours": 1.0, "longest_run": "Our DFT code, r²SCAN+D3 single point (28 atoms, 12 k-points, spin-polarised): 68 s on 4 vCPUs (AMD EPYC)"}, {"method": "r²SCAN+D4", "program": "our DFT code", "values": {"volume": 32.51, "a": 12.884, "b": 15.871, "c": 4.452}, "minus_measured": {"volume": 0.89, "a": 0.128, "b": 0.241, "c": 0.011}, "volume_above_measured_percent": 2.8, "vCPU_hours": 1.4, "longest_run": "Our DFT code, r²SCAN+D4 single point (28 atoms, 12 k-points, spin-polarised): 76 s on 4 vCPUs (AMD EPYC)"}, {"method": "r²SCAN+rVV10", "program": "our DFT code", "values": {"volume": 32.09, "a": 12.838, "b": 15.713, "c": 4.454}, "minus_measured": {"volume": 0.47, "a": 0.082, "b": 0.083, "c": 0.013}, "volume_above_measured_percent": 1.5, "vCPU_hours": 0.5, "H100_GPU_hours": 0.0038, "longest_run": "Our DFT code, r²SCAN+rVV10 single point with band energies (28 atoms, 24 k-points, bands at 66 k-points): 49 s on 16 vCPUs (AMD EPYC)"}, {"method": "SCAN", "program": "VASP 6.6.1", "values": {"volume": 32.85, "a": 12.915, "b": 16.03, "c": 4.443}, "minus_measured": {"volume": 1.23, "a": 0.159, "b": 0.4, "c": 0.002}, "volume_above_measured_percent": 3.9}], "hybrid functionals": [{"method": "B3LYP", "program": "our DFT code", "caution": "Some of these results are doubtful; see the notes after them.", "values": {"volume": 37.65, "a": 13.389, "b": 17.484, "c": 4.503}, "minus_measured": {"volume": 6.03, "a": 0.633, "b": 1.854, "c": 0.062}, "volume_above_measured_percent": 19.1, "vCPU_hours": 6.9, "longest_run": "Our DFT code, B3LYP relaxation (28 atoms, 12 k-points, 10 steps): 5.6 min on 32 vCPUs (Intel Xeon)", "notes_on_the_results": {"notes": ["Its relaxation moved far from the starting structure, so its bonding may differ from the real crystal's."]}}, {"method": "HSE06", "program": "our DFT code", "values": {"volume": 33.22, "a": 12.942, "b": 16.166, "c": 4.447}, "minus_measured": {"volume": 1.6, "a": 0.186, "b": 0.536, "c": 0.006}, "volume_above_measured_percent": 5.1, "vCPU_hours": 3.5, "longest_run": "Our DFT code, HSE06 relaxation (28 atoms, 12 k-points, 7 steps): 2.6 min on 32 vCPUs (AMD EPYC)"}, {"method": "HSE06", "program": "VASP 6.6.1", "values": {"volume": 32.56, "a": 13.126, "b": 15.17, "c": 4.578}, "minus_measured": {"volume": 0.94, "a": 0.37, "b": -0.46, "c": 0.137}, "volume_above_measured_percent": 3.0}, {"method": "HSE06+D3", "program": "our DFT code", "values": {"volume": 30.3, "a": 12.586, "b": 15.238, "c": 4.424}, "minus_measured": {"volume": -1.32, "a": -0.17, "b": -0.392, "c": -0.017}, "volume_above_measured_percent": -4.2, "vCPU_hours": 3.3, "H100_GPU_hours": 0.0038, "longest_run": "Our DFT code, HSE06+D3 relaxation (28 atoms, 12 k-points, 8 steps): 2.0 min on 32 vCPUs (AMD EPYC)"}, {"method": "HSEsol", "program": "our DFT code", "values": {"volume": 31.28, "a": 12.697, "b": 15.592, "c": 4.423}, "minus_measured": {"volume": -0.34, "a": -0.059, "b": -0.038, "c": -0.018}, "volume_above_measured_percent": -1.1, "vCPU_hours": 27, "longest_run": "Our DFT code, HSEsol relaxation (28 atoms, 12 k-points, 8 steps): 38 min on 32 vCPUs (Intel Xeon)"}, {"method": "PBE0", "program": "our DFT code", "values": {"volume": 33.26, "a": 12.938, "b": 16.241, "c": 4.432}, "minus_measured": {"volume": 1.64, "a": 0.182, "b": 0.611, "c": -0.009}, "volume_above_measured_percent": 5.2, "vCPU_hours": 4.3, "longest_run": "Our DFT code, PBE0 relaxation (28 atoms, 12 k-points, 8 steps): 4.6 min on 32 vCPUs (Intel Xeon)"}, {"method": "r²SCAN0", "program": "our DFT code", "values": {"volume": 33.14, "a": 12.928, "b": 16.294, "c": 4.405}, "minus_measured": {"volume": 1.52, "a": 0.172, "b": 0.664, "c": -0.036}, "volume_above_measured_percent": 4.8, "vCPU_hours": 4.6, "longest_run": "Our DFT code, r²SCAN0 relaxation (28 atoms, 12 k-points, 8 steps): 4.7 min on 32 vCPUs (Intel Xeon)"}, {"method": "r²SCANh", "program": "our DFT code", "values": {"volume": 33.26, "a": 12.962, "b": 16.194, "c": 4.437}, "minus_measured": {"volume": 1.64, "a": 0.206, "b": 0.564, "c": -0.004}, "volume_above_measured_percent": 5.2, "vCPU_hours": 3.8, "longest_run": "Our DFT code, r²SCANh relaxation (28 atoms, 12 k-points, 8 steps): 3.5 min on 32 vCPUs (AMD EPYC)"}]}, "without_a_value": [{"methods": ["r²SCAN-L in VASP"], "why": "Our set-up doesn't run it."}, {"methods": ["OFR2 in VASP"], "why": "Our set-up doesn't run it."}]}